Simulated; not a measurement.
{"formula": "HoMnO3", "space_group": "P6_3cm", "property": "heat capacity and entropy", "units": {"heat capacity": "J/(K·mol of atoms)"}, "notes": ["A measured heat capacity is at constant pressure, and so tends to lie above one at constant volume. It also includes any share of the spins and of the conduction electrons.", "The starting structure is a measured one from the Crystallography Open Database, with 30 atoms in the primitive cell.", "Our PAW files hold the 4f electrons of Ho in the core, as those of a trivalent ion, so its 4f moments and levels are left out unless a method treats that shell by name.", "The ground states with a U are in r²SCAN+U (U = 1.7 eV on Mn).", "Each ground state has the lowest of a few collinear magnetic orders, which needn't be the real crystal's.", "A method without structure_from relaxed the crystal itself. Its time sums all of its runs on this crystal, with any search of magnetic orders. A method with structure_from starts from that ground state, whose runs its time leaves out, and so does one with relaxed_again_from, which then relaxes the crystal by its own method. Runs on elements and free atoms, which many crystals share, are mostly left out too. Machines differ, so like runs' times can differ severalfold. K-points are counted before symmetry."], "measured": [{"quantity": "heat capacity", "value": 21.14, "conditions": "at 298 K, from a fit to calorimetric data", "source": "assessed by Denisova et al., 2016"}], "calculated": {"learned potentials": [{"method": "PET-OMat, quasi-harmonic to first order, at constant pressure, on a structure that the potential relaxed and DFT didn't, at 300 K", "program": "the learned potential PET-OMat", "relaxed_again_from": "r²SCAN+U", "calculation": "quasi-harmonic phonons in a learned potential", "values": {"heat capacity": 20.3}, "minus_measured": {"heat capacity": -0.8}, "vCPU_hours": 0.55, "longest_run": "The learned potential PET-OMat, relaxation, and quasi-harmonic phonons in supercells (30-atom unit cell): 8.0 min on 4 vCPUs (AMD EPYC)"}], "GGAs": [{"method": "PBEsol, quasi-harmonic to first order, at constant pressure, with the electrons' part, if any, at 300 K, on the crystal relaxed again in that", "program": "The DFT code; the learned potential PET-OMat", "relaxed_again_from": "r²SCAN+U", "calculation": "quasi-harmonic phonons", "magnetic_order_of_its_ground_state": "ferrimagnetic, undecided", "notes": ["Learned potentials only chose its wavevectors and screened its stability."], "values": {"heat capacity": 20.1}, "minus_measured": {"heat capacity": -1.0}, "vCPU_hours": 161, "longest_run": "PBEsol single point (60 atoms, 84 k-points, spin-polarised): 16 min on 16 vCPUs (Intel Xeon)", "notes_on_the_results": {"notes": ["Its ground state is ferrimagnetic by opposed spins, unequal in size or number, on sites that are all alike in the starting structure."]}}], "functionals with a Hubbard U": [{"method": "r²SCAN+U, quasi-harmonic to first order, at constant pressure, with the electrons' part, if any, at 300 K", "program": "The DFT code; the learned potential PET-OMat", "structure_from": "r²SCAN+U", "calculation": "quasi-harmonic phonons", "magnetic_order_of_its_ground_state": "ferrimagnetic, undecided", "notes": ["Learned potentials only chose its wavevectors and screened its stability."], "values": {"heat capacity": 19.8}, "minus_measured": {"heat capacity": -1.3}, "vCPU_hours": 66, "longest_run": "r²SCAN+U single point (60 atoms, 45 k-points, spin-polarised): 12 min on 16 vCPUs (Intel Xeon)", "notes_on_the_results": {"notes": ["Its ground state is ferrimagnetic by opposed spins, unequal in size or number, on sites that are all alike in the starting structure."]}}]}, "without_a_value": [{"methods": ["quasi-harmonic phonons in a learned potential (potential: PET-MAD)"]}, {"methods": ["quasi-harmonic phonons in a learned potential (potential: PET-OMAD)"]}]}